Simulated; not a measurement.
{"formula": "HgSO4", "space_group": "Pmn2_1", "property": "cell", "units": {"volume": "Å³ per atom", "a": "Å", "b": "Å", "c": "Å"}, "notes": ["The measured volume is a single paper's, mostly at room temperature, and other papers' can differ from it by 1 or 2%.", "A calculated cell leaves out zero-point and thermal expansion, unless its method names them.", "The starting structure is a measured one from the Crystallography Open Database, with 12 atoms in the primitive cell.", "A method without structure_from relaxed the crystal itself. Its time sums all of its runs on this crystal, with any search of magnetic orders. A method with structure_from starts from that ground state, whose runs its time leaves out, and so does one with relaxed_again_from, which then relaxes the crystal by its own method. Runs on elements and free atoms, which many crystals share, are mostly left out too. Machines differ, so like runs' times can differ severalfold. K-points are counted before symmetry."], "measured": [{"quantity": "volume", "value": 12.59, "conditions": "at an unlisted temperature", "source": "Zeitschrift für Kristallographie 153, 121, 1980; COD 8103528"}, {"quantity": "a", "value": 6.572, "conditions": "at an unlisted temperature", "source": "Zeitschrift für Kristallographie 153, 121, 1980; COD 8103528"}, {"quantity": "b", "value": 4.778, "conditions": "at an unlisted temperature", "source": "Zeitschrift für Kristallographie 153, 121, 1980; COD 8103528"}, {"quantity": "c", "value": 4.812, "conditions": "at an unlisted temperature", "source": "Zeitschrift für Kristallographie 153, 121, 1980; COD 8103528"}], "calculated": {"learned potentials": [{"method": "MACE-MPA-0 (a learned potential that was trained on PBE), at its own relaxed structure and not DFT's", "program": "UPET 0.3.1; MACE 0.3.16; ASE 3.30", "calculation": "a look by learned potentials", "values": {"volume": 13.8}, "minus_measured": {"volume": 1.21}, "vCPU_hours": 0.81, "longest_run": "The learned potentials MACE-MPA-0, PET-MAD, PET-OMat and PET-OMATPES, relaxation in each (32 atoms): 1.9 min on 4 vCPUs (AMD EPYC)", "time_is_shared_with": ["PET-MAD", "PET-OMATPES", "PET-OMat"]}, {"method": "PET-MAD (a learned potential that was trained on r²SCAN), at its own relaxed structure and not DFT's", "program": "UPET 0.3.1; MACE 0.3.16; ASE 3.30", "calculation": "a look by learned potentials", "values": {"volume": 12.8}, "minus_measured": {"volume": 0.21}, "vCPU_hours": 0.81, "longest_run": "The learned potentials MACE-MPA-0, PET-MAD, PET-OMat and PET-OMATPES, relaxation in each (32 atoms): 1.9 min on 4 vCPUs (AMD EPYC)", "time_is_shared_with": ["PET-OMATPES", "PET-OMat", "MACE-MPA-0"]}, {"method": "PET-OMat (a learned potential that was trained on PBE), at its own relaxed structure and not DFT's", "program": "UPET 0.3.1; MACE 0.3.16; ASE 3.30", "calculation": "a look by learned potentials", "values": {"volume": 13.66}, "minus_measured": {"volume": 1.07}, "vCPU_hours": 0.81, "longest_run": "The learned potentials MACE-MPA-0, PET-MAD, PET-OMat and PET-OMATPES, relaxation in each (32 atoms): 1.9 min on 4 vCPUs (AMD EPYC)", "time_is_shared_with": ["PET-MAD", "PET-OMATPES", "MACE-MPA-0"]}, {"method": "PET-OMATPES (a learned potential that was trained on r²SCAN), at its own relaxed structure and not DFT's", "program": "UPET 0.3.1; MACE 0.3.16; ASE 3.30", "calculation": "a look by learned potentials", "values": {"volume": 12.79}, "minus_measured": {"volume": 0.2}, "vCPU_hours": 0.81, "longest_run": "The learned potentials MACE-MPA-0, PET-MAD, PET-OMat and PET-OMATPES, relaxation in each (32 atoms): 1.9 min on 4 vCPUs (AMD EPYC)", "time_is_shared_with": ["PET-MAD", "PET-OMat", "MACE-MPA-0"]}], "the local density approximation": [{"method": "LDA", "program": "our DFT code", "values": {"volume": 12.17, "a": 6.525, "b": 4.704, "c": 4.76}, "minus_measured": {"volume": -0.42, "a": -0.047, "b": -0.074, "c": -0.052}, "volume_above_measured_percent": -3.3, "vCPU_hours": 0.076, "longest_run": "Our DFT code, LDA single point with band energies (12 atoms, 72 k-points, bands at 103 k-points): 16 s on 4 vCPUs (AMD EPYC)"}], "GGAs": [{"method": "AM05", "program": "VASP 6.6.1", "values": {"volume": 13.3, "a": 6.501, "b": 4.936, "c": 4.974}, "minus_measured": {"volume": 0.71, "a": -0.071, "b": 0.158, "c": 0.162}, "volume_above_measured_percent": 5.6}, {"method": "BLYP", "program": "our DFT code", "values": {"volume": 15.47, "a": 6.504, "b": 5.337, "c": 5.347}, "minus_measured": {"volume": 2.88, "a": -0.068, "b": 0.559, "c": 0.535}, "volume_above_measured_percent": 22.8, "vCPU_hours": 0.11, "longest_run": "Our DFT code, BLYP relaxation (12 atoms, 72 k-points, 14 steps): 24 s on 4 vCPUs (AMD EPYC)"}, {"method": "PBE", "program": "VASP 6.6.1", "values": {"volume": 13.97, "a": 6.547, "b": 5.038, "c": 5.082}, "minus_measured": {"volume": 1.38, "a": -0.025, "b": 0.26, "c": 0.27}, "volume_above_measured_percent": 10.9}, {"method": "PBE", "program": "our DFT code", "values": {"volume": 13.98, "a": 6.541, "b": 5.052, "c": 5.078}, "minus_measured": {"volume": 1.39, "a": -0.031, "b": 0.274, "c": 0.266}, "volume_above_measured_percent": 11.0, "vCPU_hours": 0.13, "longest_run": "Our DFT code, PBE relaxation (12 atoms, 72 k-points, 11 steps): 27 s on 4 vCPUs (AMD EPYC)"}, {"method": "PBEsol", "program": "our DFT code", "values": {"volume": 12.84, "a": 6.565, "b": 4.821, "c": 4.87}, "minus_measured": {"volume": 0.25, "a": -0.007, "b": 0.043, "c": 0.058}, "volume_above_measured_percent": 2.0, "vCPU_hours": 0.11, "longest_run": "Our DFT code, PBEsol relaxation (12 atoms, 72 k-points, 6 steps): 14 s on 4 vCPUs (AMD EPYC)"}, {"method": "PBEsol", "program": "VASP 6.6.1", "values": {"volume": 12.85, "a": 6.571, "b": 4.819, "c": 4.869}, "minus_measured": {"volume": 0.26, "a": -0.001, "b": 0.041, "c": 0.057}, "volume_above_measured_percent": 2.0}, {"method": "revPBE", "program": "our DFT code", "caution": "Some of these results are doubtful; see the notes after them.", "values": {"volume": 18.57}, "minus_measured": {"volume": 5.98}, "volume_above_measured_percent": 47.5, "vCPU_hours": 0.11, "longest_run": "Our DFT code, revPBE relaxation (12 atoms, 72 k-points, 17 steps): 33 s on 4 vCPUs (Intel Xeon)", "notes_on_the_results": {"notes": ["Its relaxation moved far from the starting structure, so its bonding may differ from the real crystal's."]}}, {"method": "RPBE", "program": "our DFT code", "caution": "Some of these results are doubtful; see the notes after them.", "values": {"volume": 18.29}, "minus_measured": {"volume": 5.7}, "volume_above_measured_percent": 45.3, "vCPU_hours": 0.11, "longest_run": "Our DFT code, RPBE relaxation (12 atoms, 72 k-points, 17 steps): 28 s on 4 vCPUs (Intel Xeon)", "notes_on_the_results": {"notes": ["Its relaxation moved far from the starting structure, so its bonding may differ from the real crystal's."]}}], "GGAs with dispersion forces": [{"method": "BEEF-vdW", "program": "VASP 6.6.1", "values": {"volume": 13.95, "a": 6.661, "b": 4.988, "c": 5.038}, "minus_measured": {"volume": 1.36, "a": 0.089, "b": 0.21, "c": 0.226}, "volume_above_measured_percent": 10.8}, {"method": "optB86b-vdW", "program": "VASP 6.6.1", "values": {"volume": 12.97, "a": 6.624, "b": 4.816, "c": 4.878}, "minus_measured": {"volume": 0.38, "a": 0.052, "b": 0.038, "c": 0.066}, "volume_above_measured_percent": 3.0}, {"method": "optB88-vdW", "program": "VASP 6.6.1", "values": {"volume": 13.1, "a": 6.651, "b": 4.831, "c": 4.894}, "minus_measured": {"volume": 0.51, "a": 0.079, "b": 0.053, "c": 0.082}, "volume_above_measured_percent": 4.1}, {"method": "PBE+D3", "program": "our DFT code", "values": {"volume": 13.16, "a": 6.616, "b": 4.86, "c": 4.912}, "minus_measured": {"volume": 0.57, "a": 0.044, "b": 0.082, "c": 0.1}, "volume_above_measured_percent": 4.5, "vCPU_hours": 0.1, "longest_run": "Our DFT code, PBE+D3 relaxation (12 atoms, 72 k-points, 10 steps): 17 s on 4 vCPUs (AMD EPYC)"}, {"method": "rev-vdW-DF2", "program": "VASP 6.6.1", "values": {"volume": 13.03, "a": 6.628, "b": 4.828, "c": 4.887}, "minus_measured": {"volume": 0.44, "a": 0.056, "b": 0.05, "c": 0.075}, "volume_above_measured_percent": 3.5}, {"method": "revPBE+D3", "program": "our DFT code", "values": {"volume": 13.23, "a": 6.621, "b": 4.868, "c": 4.927}, "minus_measured": {"volume": 0.64, "a": 0.049, "b": 0.09, "c": 0.115}, "volume_above_measured_percent": 5.1, "vCPU_hours": 0.12, "longest_run": "Our DFT code, revPBE+D3 relaxation (12 atoms, 72 k-points, 9 steps): 17 s on 4 vCPUs (AMD EPYC)"}, {"method": "rVV10", "program": "VASP 6.6.1", "values": {"volume": 13.24, "a": 6.714, "b": 4.833, "c": 4.898}, "minus_measured": {"volume": 0.65, "a": 0.142, "b": 0.055, "c": 0.086}, "volume_above_measured_percent": 5.2}, {"method": "vdW-DF-cx", "program": "VASP 6.6.1", "values": {"volume": 12.86, "a": 6.6, "b": 4.805, "c": 4.866}, "minus_measured": {"volume": 0.27, "a": 0.028, "b": 0.027, "c": 0.054}, "volume_above_measured_percent": 2.1}, {"method": "vdW-DF2", "program": "VASP 6.6.1", "values": {"volume": 14.07, "a": 6.785, "b": 4.959, "c": 5.018}, "minus_measured": {"volume": 1.48, "a": 0.213, "b": 0.181, "c": 0.206}, "volume_above_measured_percent": 11.7}, {"method": "vdW-DF3-opt2", "program": "VASP 6.6.1", "values": {"volume": 12.92, "a": 6.624, "b": 4.807, "c": 4.869}, "minus_measured": {"volume": 0.33, "a": 0.052, "b": 0.029, "c": 0.057}, "volume_above_measured_percent": 2.6}], "meta-GGAs": [{"method": "LAK", "program": "VASP 6.6.1", "values": {"volume": 13.11, "a": 6.718, "b": 4.815, "c": 4.864}, "minus_measured": {"volume": 0.52, "a": 0.146, "b": 0.037, "c": 0.052}, "volume_above_measured_percent": 4.1}, {"method": "MS2", "program": "VASP 6.6.1", "values": {"volume": 12.88, "a": 6.607, "b": 4.808, "c": 4.867}, "minus_measured": {"volume": 0.29, "a": 0.035, "b": 0.03, "c": 0.055}, "volume_above_measured_percent": 2.3}, {"method": "revTPSS", "program": "VASP 6.6.1", "values": {"volume": 13.07, "a": 6.65, "b": 4.831, "c": 4.883}, "minus_measured": {"volume": 0.48, "a": 0.078, "b": 0.053, "c": 0.071}, "volume_above_measured_percent": 3.8}, {"method": "r²SCAN", "program": "our DFT code", "values": {"volume": 12.85, "a": 6.627, "b": 4.797, "c": 4.849}, "minus_measured": {"volume": 0.26, "a": 0.055, "b": 0.019, "c": 0.037}, "volume_above_measured_percent": 2.0, "vCPU_hours": 0.14, "longest_run": "Our DFT code, r²SCAN relaxation (12 atoms, 240 k-points, 2 steps): 27 s on 4 vCPUs (Intel Xeon Platinum 8488C)"}, {"method": "r²SCAN", "program": "VASP 6.6.1", "values": {"volume": 12.83, "a": 6.622, "b": 4.797, "c": 4.848}, "minus_measured": {"volume": 0.24, "a": 0.05, "b": 0.019, "c": 0.036}, "volume_above_measured_percent": 1.9}, {"method": "r²SCAN", "program": "ABINIT 10.8.3", "values": {"volume": 12.85, "a": 6.642, "b": 4.792, "c": 4.845}, "minus_measured": {"volume": 0.26, "a": 0.07, "b": 0.014, "c": 0.033}, "volume_above_measured_percent": 2.0}, {"method": "r²SCAN+D3", "program": "our DFT code", "values": {"volume": 12.65, "a": 6.621, "b": 4.76, "c": 4.817}, "minus_measured": {"volume": 0.06, "a": 0.049, "b": -0.018, "c": 0.005}, "volume_above_measured_percent": 0.5, "vCPU_hours": 0.092, "longest_run": "Our DFT code, r²SCAN+D3 single point with band energies (12 atoms, 72 k-points, bands at 103 k-points): 18 s on 4 vCPUs (AMD EPYC)"}, {"method": "r²SCAN+D4", "program": "our DFT code", "values": {"volume": 12.68, "a": 6.62, "b": 4.766, "c": 4.821}, "minus_measured": {"volume": 0.09, "a": 0.048, "b": -0.012, "c": 0.009}, "volume_above_measured_percent": 0.7, "vCPU_hours": 0.093, "longest_run": "Our DFT code, r²SCAN+D4 relaxation (12 atoms, 72 k-points, 7 steps): 19 s on 4 vCPUs (Intel Xeon)"}, {"method": "r²SCAN+rVV10", "program": "our DFT code", "values": {"volume": 12.57, "a": 6.621, "b": 4.741, "c": 4.803}, "minus_measured": {"volume": -0.02, "a": 0.049, "b": -0.037, "c": -0.009}, "volume_above_measured_percent": -0.2, "vCPU_hours": 0.12, "longest_run": "Our DFT code, r²SCAN+rVV10 relaxation (12 atoms, 72 k-points, 7 steps): 19 s on 4 vCPUs (Intel Xeon)"}, {"method": "SCAN", "program": "VASP 6.6.1", "values": {"volume": 12.79, "a": 6.59, "b": 4.805, "c": 4.849}, "minus_measured": {"volume": 0.2, "a": 0.018, "b": 0.027, "c": 0.037}, "volume_above_measured_percent": 1.6}], "hybrid functionals": [{"method": "B3LYP", "program": "our DFT code", "values": {"volume": 13.69, "a": 6.587, "b": 4.968, "c": 5.02}, "minus_measured": {"volume": 1.1, "a": 0.015, "b": 0.19, "c": 0.208}, "volume_above_measured_percent": 8.7, "vCPU_hours": 0.57, "longest_run": "Our DFT code, B3LYP relaxation (12 atoms, 32 k-points, 10 steps): 72 s on 16 vCPUs (AMD EPYC)"}, {"method": "HSE06", "program": "our DFT code", "values": {"volume": 13.17, "a": 6.553, "b": 4.888, "c": 4.933}, "minus_measured": {"volume": 0.58, "a": -0.019, "b": 0.11, "c": 0.121}, "volume_above_measured_percent": 4.6, "vCPU_hours": 0.44, "longest_run": "Our DFT code, HSE06 relaxation (12 atoms, 32 k-points, 9 steps): 30 s on 16 vCPUs (AMD EPYC)"}, {"method": "HSE06", "program": "VASP 6.6.1", "values": {"volume": 13.1, "a": 6.582, "b": 4.864, "c": 4.91}, "minus_measured": {"volume": 0.51, "a": 0.01, "b": 0.086, "c": 0.098}, "volume_above_measured_percent": 4.0}, {"method": "HSE06+D3", "program": "our DFT code", "values": {"volume": 12.63, "a": 6.572, "b": 4.776, "c": 4.829}, "minus_measured": {"volume": 0.04, "a": 0.0, "b": -0.002, "c": 0.017}, "volume_above_measured_percent": 0.3, "vCPU_hours": 0.32, "longest_run": "Our DFT code, HSE06+D3 relaxation (12 atoms, 32 k-points, 7 steps): 27 s on 16 vCPUs (AMD EPYC)"}, {"method": "HSEsol", "program": "our DFT code", "values": {"volume": 12.54, "a": 6.539, "b": 4.773, "c": 4.823}, "minus_measured": {"volume": -0.05, "a": -0.033, "b": -0.005, "c": 0.011}, "volume_above_measured_percent": -0.4, "vCPU_hours": 0.84, "longest_run": "Our DFT code, HSEsol relaxation (12 atoms, 32 k-points, 9 steps): 2.1 min on 16 vCPUs (AMD EPYC)"}, {"method": "PBE0", "program": "our DFT code", "values": {"volume": 13.12, "a": 6.565, "b": 4.873, "c": 4.919}, "minus_measured": {"volume": 0.53, "a": -0.007, "b": 0.095, "c": 0.107}, "volume_above_measured_percent": 4.2, "vCPU_hours": 0.38, "longest_run": "Our DFT code, PBE0 relaxation (12 atoms, 32 k-points, 9 steps): 32 s on 16 vCPUs (AMD EPYC)"}, {"method": "r²SCAN0", "program": "our DFT code", "values": {"volume": 12.6, "a": 6.599, "b": 4.763, "c": 4.812}, "minus_measured": {"volume": 0.01, "a": 0.027, "b": -0.015, "c": 0.0}, "volume_above_measured_percent": 0.1, "vCPU_hours": 0.37, "longest_run": "Our DFT code, r²SCAN0 relaxation (12 atoms, 32 k-points, 10 steps): 32 s on 16 vCPUs (AMD EPYC)"}, {"method": "r²SCANh", "program": "our DFT code", "values": {"volume": 12.74, "a": 6.613, "b": 4.783, "c": 4.834}, "minus_measured": {"volume": 0.15, "a": 0.041, "b": 0.005, "c": 0.022}, "volume_above_measured_percent": 1.2, "vCPU_hours": 0.37, "longest_run": "Our DFT code, r²SCANh relaxation (12 atoms, 32 k-points, 9 steps): 36 s on 16 vCPUs (AMD EPYC)"}]}, "without_a_value": [{"methods": ["r²SCAN-L in VASP"], "why": "Our set-up doesn't run it."}, {"methods": ["OFR2 in VASP"], "why": "Our set-up doesn't run it."}]}